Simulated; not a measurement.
{"formula": "Na2In2SiS6", "space_group": "Cc", "property": "cell", "units": {"volume": "Å³ per atom", "a": "Å", "b": "Å", "c": "Å", "β": "degrees"}, "notes": ["The measured volume is a single paper's, mostly at room temperature, and other papers' can differ from it by 1 or 2%.", "A calculated cell leaves out zero-point and thermal expansion, unless its method names them.", "The starting structure is a measured one from the Crystallography Open Database, with 22 atoms in the primitive cell.", "The measured cell has been carried to the calculated one's setting, which needn't be its paper's.", "A method without structure_from relaxed the crystal itself. Its time sums all of its runs on this crystal, with any search of magnetic orders. A method with structure_from starts from that ground state, whose runs its time leaves out, and so does one with relaxed_again_from, which then relaxes the crystal by its own method. Runs on elements and free atoms, which many crystals share, are mostly left out too. Machines differ, so like runs' times can differ severalfold. K-points are counted before symmetry."], "measured": [{"quantity": "volume", "value": 24.43, "conditions": "at an unlisted temperature", "source": "Yohannan and Vidyasagar, Journal of Solid State Chemistry, 2016; COD 1561502"}, {"quantity": "a", "value": 11.983, "conditions": "at an unlisted temperature", "source": "Yohannan and Vidyasagar, Journal of Solid State Chemistry, 2016; COD 1561502"}, {"quantity": "b", "value": 7.786, "conditions": "at an unlisted temperature", "source": "Yohannan and Vidyasagar, Journal of Solid State Chemistry, 2016; COD 1561502"}, {"quantity": "c", "value": 12.126, "conditions": "at an unlisted temperature", "source": "Yohannan and Vidyasagar, Journal of Solid State Chemistry, 2016; COD 1561502"}, {"quantity": "β", "value": 108.15, "conditions": "at an unlisted temperature", "source": "Yohannan and Vidyasagar, Journal of Solid State Chemistry, 2016; COD 1561502"}], "calculated": {"the local density approximation": [{"method": "LDA", "program": "our DFT code", "values": {"volume": 23.46, "a": 11.85, "b": 7.657, "c": 12.031, "β": 108.96}, "minus_measured": {"volume": -0.97, "a": -0.133, "b": -0.129, "c": -0.095, "β": 0.81}, "volume_above_measured_percent": -4.0, "vCPU_hours": 0.37, "longest_run": "Our DFT code, LDA single point (22 atoms, 72 k-points): 48 s on 4 vCPUs (AMD EPYC)"}], "GGAs": [{"method": "AM05", "program": "VASP 6.6.1", "values": {"volume": 25.68, "a": 11.973, "b": 8.034, "c": 12.336, "β": 107.76}, "minus_measured": {"volume": 1.25, "a": -0.01, "b": 0.248, "c": 0.21, "β": -0.39}, "volume_above_measured_percent": 5.1}, {"method": "BLYP", "program": "our DFT code", "values": {"volume": 27.7, "a": 12.448, "b": 8.093, "c": 12.743, "β": 108.29}, "minus_measured": {"volume": 3.27, "a": 0.465, "b": 0.307, "c": 0.617, "β": 0.14}, "volume_above_measured_percent": 13.4, "vCPU_hours": 0.38, "longest_run": "Our DFT code, BLYP single point (22 atoms, 24 k-points, spin-polarised): 37 s on 4 vCPUs (AMD EPYC)"}, {"method": "PBE", "program": "VASP 6.6.1", "values": {"volume": 26.19, "a": 12.128, "b": 8.02, "c": 12.462, "β": 108.07}, "minus_measured": {"volume": 1.76, "a": 0.145, "b": 0.234, "c": 0.336, "β": -0.08}, "volume_above_measured_percent": 7.2}, {"method": "PBE", "program": "our DFT code", "values": {"volume": 26.18, "a": 12.146, "b": 8.009, "c": 12.463, "β": 108.14}, "minus_measured": {"volume": 1.75, "a": 0.163, "b": 0.223, "c": 0.337, "β": -0.01}, "volume_above_measured_percent": 7.2, "vCPU_hours": 0.44, "longest_run": "Our DFT code, PBE single point (22 atoms, 75 k-points): 45 s on 16 vCPUs (Intel Xeon)"}, {"method": "PBEsol", "program": "our DFT code", "values": {"volume": 24.83, "a": 11.921, "b": 7.9, "c": 12.214, "β": 108.27}, "minus_measured": {"volume": 0.4, "a": -0.062, "b": 0.114, "c": 0.088, "β": 0.12}, "volume_above_measured_percent": 1.6, "vCPU_hours": 0.47, "longest_run": "Our DFT code, PBEsol single point with band energies (22 atoms, 24 k-points, bands at 54 k-points): 52 s on 16 vCPUs (Intel Xeon)"}, {"method": "PBEsol", "program": "VASP 6.6.1", "values": {"volume": 24.86, "a": 11.898, "b": 7.917, "c": 12.224, "β": 108.19}, "minus_measured": {"volume": 0.43, "a": -0.085, "b": 0.131, "c": 0.098, "β": 0.04}, "volume_above_measured_percent": 1.7}, {"method": "revPBE", "program": "our DFT code", "values": {"volume": 27.48, "a": 12.294, "b": 8.171, "c": 12.63, "β": 107.62}, "minus_measured": {"volume": 3.05, "a": 0.311, "b": 0.385, "c": 0.504, "β": -0.53}, "volume_above_measured_percent": 12.5, "vCPU_hours": 0.32, "longest_run": "Our DFT code, revPBE relaxation (22 atoms, 15 k-points, 7 steps): 38 s on 4 vCPUs (AMD EPYC)"}, {"method": "RPBE", "program": "our DFT code", "values": {"volume": 27.73, "a": 12.352, "b": 8.176, "c": 12.676, "β": 107.62}, "minus_measured": {"volume": 3.3, "a": 0.369, "b": 0.39, "c": 0.55, "β": -0.53}, "volume_above_measured_percent": 13.5, "vCPU_hours": 0.47, "longest_run": "Our DFT code, RPBE single point with band energies (22 atoms, 18 k-points, bands at 50 k-points): 44 s on 16 vCPUs (AMD EPYC)"}], "GGAs with dispersion forces": [{"method": "BEEF-vdW", "program": "VASP 6.6.1", "values": {"volume": 26.15, "a": 12.23, "b": 7.92, "c": 12.51, "β": 108.25}, "minus_measured": {"volume": 1.72, "a": 0.247, "b": 0.134, "c": 0.384, "β": 0.1}, "volume_above_measured_percent": 7.0}, {"method": "optB86b-vdW", "program": "VASP 6.6.1", "values": {"volume": 24.76, "a": 12.051, "b": 7.782, "c": 12.251, "β": 108.53}, "minus_measured": {"volume": 0.33, "a": 0.068, "b": -0.004, "c": 0.125, "β": 0.38}, "volume_above_measured_percent": 1.3}, {"method": "optB88-vdW", "program": "VASP 6.6.1", "values": {"volume": 24.99, "a": 12.124, "b": 7.769, "c": 12.327, "β": 108.72}, "minus_measured": {"volume": 0.56, "a": 0.141, "b": -0.017, "c": 0.201, "β": 0.57}, "volume_above_measured_percent": 2.3}, {"method": "PBE+D3", "program": "our DFT code", "values": {"volume": 24.23, "a": 12.099, "b": 7.651, "c": 12.177, "β": 108.96}, "minus_measured": {"volume": -0.2, "a": 0.116, "b": -0.135, "c": 0.051, "β": 0.81}, "volume_above_measured_percent": -0.8, "vCPU_hours": 0.34, "longest_run": "Our DFT code, PBE+D3 single point (22 atoms, 72 k-points): 45 s on 4 vCPUs (AMD EPYC)"}, {"method": "rev-vdW-DF2", "program": "VASP 6.6.1", "values": {"volume": 24.9, "a": 12.071, "b": 7.796, "c": 12.282, "β": 108.58}, "minus_measured": {"volume": 0.47, "a": 0.088, "b": 0.01, "c": 0.156, "β": 0.43}, "volume_above_measured_percent": 1.9}, {"method": "revPBE+D3", "program": "our DFT code", "values": {"volume": 23.69, "a": 12.08, "b": 7.57, "c": 12.065, "β": 109.15}, "minus_measured": {"volume": -0.74, "a": 0.097, "b": -0.216, "c": -0.061, "β": 1.0}, "volume_above_measured_percent": -3.1, "vCPU_hours": 0.33, "longest_run": "Our DFT code, revPBE+D3 single point (22 atoms, 72 k-points): 46 s on 4 vCPUs (AMD EPYC)"}, {"method": "rVV10", "program": "VASP 6.6.1", "values": {"volume": 25.04, "a": 12.191, "b": 7.738, "c": 12.362, "β": 109.1}, "minus_measured": {"volume": 0.61, "a": 0.208, "b": -0.048, "c": 0.236, "β": 0.95}, "volume_above_measured_percent": 2.5}, {"method": "vdW-DF-cx", "program": "VASP 6.6.1", "values": {"volume": 24.79, "a": 12.028, "b": 7.838, "c": 12.189, "β": 108.36}, "minus_measured": {"volume": 0.36, "a": 0.045, "b": 0.052, "c": 0.063, "β": 0.21}, "volume_above_measured_percent": 1.5}, {"method": "vdW-DF2", "program": "VASP 6.6.1", "values": {"volume": 26.66, "a": 12.47, "b": 7.854, "c": 12.674, "β": 109.1}, "minus_measured": {"volume": 2.23, "a": 0.487, "b": 0.068, "c": 0.548, "β": 0.95}, "volume_above_measured_percent": 9.1}, {"method": "vdW-DF3-opt2", "program": "VASP 6.6.1", "values": {"volume": 24.61, "a": 12.045, "b": 7.753, "c": 12.242, "β": 108.69}, "minus_measured": {"volume": 0.18, "a": 0.062, "b": -0.033, "c": 0.116, "β": 0.54}, "volume_above_measured_percent": 0.7}], "meta-GGAs": [{"method": "LAK", "program": "VASP 6.6.1", "values": {"volume": 25.35, "a": 12.171, "b": 7.793, "c": 12.436, "β": 109}, "minus_measured": {"volume": 0.92, "a": 0.188, "b": 0.007, "c": 0.31, "β": 0.85}, "volume_above_measured_percent": 3.7}, {"method": "MS2", "program": "VASP 6.6.1", "values": {"volume": 25.17, "a": 12.002, "b": 7.896, "c": 12.295, "β": 108.09}, "minus_measured": {"volume": 0.74, "a": 0.019, "b": 0.11, "c": 0.169, "β": -0.06}, "volume_above_measured_percent": 3.0}, {"method": "revTPSS", "program": "VASP 6.6.1", "values": {"volume": 25.63, "a": 11.968, "b": 8.029, "c": 12.323, "β": 107.73}, "minus_measured": {"volume": 1.2, "a": -0.015, "b": 0.243, "c": 0.197, "β": -0.42}, "volume_above_measured_percent": 4.9}, {"method": "r²SCAN", "program": "our DFT code", "values": {"volume": 25.26, "a": 12.023, "b": 7.901, "c": 12.318, "β": 108.26}, "minus_measured": {"volume": 0.83, "a": 0.04, "b": 0.115, "c": 0.192, "β": 0.11}, "volume_above_measured_percent": 3.4, "vCPU_hours": 0.52, "longest_run": "Our DFT code, r²SCAN single point with band energies (22 atoms, 24 k-points, bands at 50 k-points): 26 s on 16 vCPUs (Intel Xeon)"}, {"method": "r²SCAN", "program": "VASP 6.6.1", "values": {"volume": 25.17, "a": 11.983, "b": 7.9, "c": 12.316, "β": 108.23}, "minus_measured": {"volume": 0.74, "a": 0.0, "b": 0.114, "c": 0.19, "β": 0.08}, "volume_above_measured_percent": 3.0}, {"method": "r²SCAN", "program": "ABINIT 10.8.3", "values": {"volume": 25.32, "a": 11.999, "b": 7.927, "c": 12.331, "β": 108.19}, "minus_measured": {"volume": 0.89, "a": 0.016, "b": 0.141, "c": 0.205, "β": 0.04}, "volume_above_measured_percent": 3.6}, {"method": "r²SCAN+D3", "program": "our DFT code", "values": {"volume": 24.42, "a": 12.014, "b": 7.736, "c": 12.205, "β": 108.67}, "minus_measured": {"volume": -0.01, "a": 0.031, "b": -0.05, "c": 0.079, "β": 0.52}, "volume_above_measured_percent": 0.0, "vCPU_hours": 0.43, "longest_run": "Our DFT code, r²SCAN+D3 single point with band energies (22 atoms, 24 k-points, bands at 5 k-points): 34 s on 4 vCPUs (AMD EPYC)"}, {"method": "r²SCAN+D4", "program": "our DFT code", "values": {"volume": 24.79, "a": 12.066, "b": 7.79, "c": 12.245, "β": 108.63}, "minus_measured": {"volume": 0.36, "a": 0.083, "b": 0.004, "c": 0.119, "β": 0.48}, "volume_above_measured_percent": 1.4, "vCPU_hours": 0.48, "longest_run": "Our DFT code, r²SCAN+D4 single point with band energies (22 atoms, 24 k-points, bands at 5 k-points): 32 s on 4 vCPUs (AMD EPYC)"}, {"method": "r²SCAN+rVV10", "program": "our DFT code", "values": {"volume": 24.53, "a": 12.02, "b": 7.758, "c": 12.213, "β": 108.63}, "minus_measured": {"volume": 0.1, "a": 0.037, "b": -0.028, "c": 0.087, "β": 0.48}, "volume_above_measured_percent": 0.4, "vCPU_hours": 0.49, "longest_run": "Our DFT code, r²SCAN+rVV10 single point with band energies (22 atoms, 24 k-points, bands at 54 k-points): 25 s on 16 vCPUs (Intel Xeon)"}, {"method": "SCAN", "program": "VASP 6.6.1", "values": {"volume": 24.91, "a": 12.012, "b": 7.836, "c": 12.272, "β": 108.44}, "minus_measured": {"volume": 0.48, "a": 0.029, "b": 0.05, "c": 0.146, "β": 0.29}, "volume_above_measured_percent": 1.9}], "hybrid functionals": [{"method": "B3LYP", "program": "our DFT code", "values": {"volume": 26.71, "a": 12.284, "b": 8.012, "c": 12.576, "β": 108.29}, "minus_measured": {"volume": 2.28, "a": 0.301, "b": 0.226, "c": 0.45, "β": 0.14}, "volume_above_measured_percent": 9.3, "vCPU_hours": 1.3, "longest_run": "Our DFT code, B3LYP relaxation (22 atoms, 15 k-points, 7 steps): 98 s on 16 vCPUs (Intel Xeon)"}, {"method": "HSE06", "program": "our DFT code", "values": {"volume": 25.59, "a": 12.048, "b": 7.958, "c": 12.357, "β": 108.11}, "minus_measured": {"volume": 1.16, "a": 0.065, "b": 0.172, "c": 0.231, "β": -0.04}, "volume_above_measured_percent": 4.7, "vCPU_hours": 1.3, "longest_run": "Our DFT code, HSE06 relaxation (22 atoms, 15 k-points, 6 steps): 85 s on 16 vCPUs (AMD EPYC)"}, {"method": "HSE06", "program": "VASP 6.6.1", "values": {"volume": 25.63, "a": 12.045, "b": 7.972, "c": 12.354, "β": 108.09}, "minus_measured": {"volume": 1.2, "a": 0.062, "b": 0.186, "c": 0.228, "β": -0.06}, "volume_above_measured_percent": 4.9}, {"method": "HSE06+D3", "program": "our DFT code", "values": {"volume": 23.46, "a": 12.015, "b": 7.542, "c": 12.053, "β": 109.05}, "minus_measured": {"volume": -0.97, "a": 0.032, "b": -0.244, "c": -0.073, "β": 0.9}, "volume_above_measured_percent": -4.0, "vCPU_hours": 1.4, "longest_run": "Our DFT code, r²SCAN+rVV10 single point with band energies (22 atoms, 24 k-points, bands at 54 k-points): 69 s on 16 vCPUs (Intel Xeon)"}, {"method": "HSEsol", "program": "our DFT code", "values": {"volume": 24.7, "a": 11.905, "b": 7.873, "c": 12.202, "β": 108.17}, "minus_measured": {"volume": 0.27, "a": -0.078, "b": 0.087, "c": 0.076, "β": 0.02}, "volume_above_measured_percent": 1.1, "vCPU_hours": 3.1, "longest_run": "Our DFT code, HSEsol relaxation (22 atoms, 15 k-points, 4 steps): 7.0 min on 16 vCPUs (AMD EPYC)"}, {"method": "PBE0", "program": "our DFT code", "values": {"volume": 25.53, "a": 12.037, "b": 7.954, "c": 12.345, "β": 108.12}, "minus_measured": {"volume": 1.1, "a": 0.054, "b": 0.168, "c": 0.219, "β": -0.03}, "volume_above_measured_percent": 4.5, "vCPU_hours": 2.1, "longest_run": "Our DFT code, PBE0 single point with band energies (22 atoms, 24 k-points, bands at 2 k-points): 1.9 min on 32 vCPUs (Intel Xeon)"}, {"method": "r²SCAN0", "program": "our DFT code", "values": {"volume": 25.01, "a": 11.977, "b": 7.884, "c": 12.271, "β": 108.23}, "minus_measured": {"volume": 0.58, "a": -0.006, "b": 0.098, "c": 0.145, "β": 0.08}, "volume_above_measured_percent": 2.4, "vCPU_hours": 1.2, "longest_run": "Our DFT code, r²SCAN0 relaxation (22 atoms, 15 k-points, 6 steps): 1.7 min on 16 vCPUs (AMD EPYC)"}, {"method": "r²SCANh", "program": "our DFT code", "values": {"volume": 25.15, "a": 12.005, "b": 7.895, "c": 12.297, "β": 108.24}, "minus_measured": {"volume": 0.72, "a": 0.022, "b": 0.109, "c": 0.171, "β": 0.09}, "volume_above_measured_percent": 3.0, "vCPU_hours": 1.2, "longest_run": "Our DFT code, r²SCANh relaxation (22 atoms, 15 k-points, 6 steps): 72 s on 16 vCPUs (Intel Xeon)"}]}, "without_a_value": [{"methods": ["r²SCAN-L in VASP"], "why": "Our set-up doesn't run it."}, {"methods": ["OFR2 in VASP"], "why": "Our set-up doesn't run it."}]}